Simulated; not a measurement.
{"formula": "MgF2", "space_group": "P4_2/mnm", "property": "permittivity and refractive index", "units": {}, "notes": ["A static permittivity can change greatly with temperature where a phonon is soft.", "An index that is measured with visible or near-infrared light lies above its long-wavelength limit, and the more so the nearer the light is to the gap.", "The starting structure is a measured one from the Crystallography Open Database, with 6 atoms in the primitive cell.", "A method without structure_from relaxed the crystal itself. Its time sums all of its runs on this crystal, with any search of magnetic orders. A method with structure_from starts from that ground state, whose runs its time leaves out, and so does one with relaxed_again_from, which then relaxes the crystal by its own method. Runs on elements and free atoms, which many crystals share, are mostly left out too. Machines differ, so like runs' times can differ severalfold. K-points are counted before symmetry."], "measured": [{"quantity": "static permittivity", "value": 5.29, "conditions": "at 300 K, by the two-fluid substitution method, on a polycrystal", "source": "Fontanella et al., Journal of Applied Physics, 1974"}, {"quantity": "static permittivity along c", "value": 4.83, "conditions": "along c, at 300 K, by the method of substitution, on a single crystal", "source": "Fontanella et al., Journal of Applied Physics, 1974"}, {"quantity": "static permittivity in the basal plane", "value": 5.5, "conditions": "in the basal plane, at 300 K, by the method of substitution, on a single crystal", "source": "Fontanella et al., Journal of Applied Physics, 1974"}, {"quantity": "refractive index along c", "value": 1.39, "conditions": "for visible light polarised along c", "source": "assessed by Fleischer et al., U.S. Geological Survey Bulletin 1627, 1984"}, {"quantity": "refractive index in the basal plane", "value": 1.378, "conditions": "for visible light polarised in the basal plane", "source": "assessed by Fleischer et al., U.S. Geological Survey Bulletin 1627, 1984"}], "calculated": {"the local density approximation": [{"method": "LDA", "program": "our DFT code", "structure_from": "LDA", "calculation": "the dielectric response", "qualified_as": {"refractive index along c": "of the electrons alone, at long wavelengths; not at the measured wavelength", "refractive index in the basal plane": "of the electrons alone, at long wavelengths; not at the measured wavelength"}, "values": {"static permittivity": 5.23, "static permittivity along c": 4.59, "static permittivity in the basal plane": 5.54, "refractive index along c": 1.44, "refractive index in the basal plane": 1.43}, "details": {"static permittivity": "a mean over directions, with 5.54 along a and 4.59 along c of the calculated P4_2/mnm cell"}, "minus_measured": {"static permittivity": -0.06, "static permittivity along c": -0.24, "static permittivity in the basal plane": 0.04}, "vCPU_hours": 0.031, "longest_run": "Our DFT code, LDA DFPT Γ-point phonons, permittivity and Born charges with their ground state (6 atoms, 144 k-points): 28 s on 4 vCPUs (Intel Xeon)"}], "GGAs": [{"method": "BLYP", "program": "our DFT code", "structure_from": "BLYP", "calculation": "the dielectric response", "qualified_as": {"refractive index along c": "of the electrons alone, at long wavelengths; not at the measured wavelength", "refractive index in the basal plane": "of the electrons alone, at long wavelengths; not at the measured wavelength"}, "values": {"static permittivity": 5.68, "static permittivity along c": 5.2, "static permittivity in the basal plane": 5.92, "refractive index along c": 1.42, "refractive index in the basal plane": 1.4}, "details": {"static permittivity": "a mean over directions, with 5.92 along a and 5.2 along c of the calculated P4_2/mnm cell"}, "minus_measured": {"static permittivity": 0.39, "static permittivity along c": 0.37, "static permittivity in the basal plane": 0.42}, "vCPU_hours": 0.032, "longest_run": "Our DFT code, BLYP DFPT Γ-point phonons, permittivity and Born charges with their ground state (6 atoms, 128 k-points): 29 s on 4 vCPUs (Intel Xeon)"}, {"method": "PBE", "program": "our DFT code", "structure_from": "PBE", "calculation": "the dielectric response", "qualified_as": {"refractive index along c": "of the electrons alone, at long wavelengths; not at the measured wavelength", "refractive index in the basal plane": "of the electrons alone, at long wavelengths; not at the measured wavelength"}, "values": {"static permittivity": 5.64, "static permittivity along c": 5.1, "static permittivity in the basal plane": 5.91, "refractive index along c": 1.43, "refractive index in the basal plane": 1.41}, "details": {"static permittivity": "a mean over directions, with 5.91 along a and 5.1 along c of the calculated P4_2/mnm cell"}, "minus_measured": {"static permittivity": 0.35, "static permittivity along c": 0.27, "static permittivity in the basal plane": 0.41}, "vCPU_hours": 0.06, "longest_run": "Our DFT code, PBE DFPT Γ-point phonons, permittivity and Born charges with their ground state (6 atoms, 128 k-points): 54 s on 4 vCPUs (Intel Xeon)"}, {"method": "PBEsol", "program": "our DFT code", "structure_from": "PBEsol", "calculation": "the dielectric response", "qualified_as": {"refractive index along c": "of the electrons alone, at long wavelengths; not at the measured wavelength", "refractive index in the basal plane": "of the electrons alone, at long wavelengths; not at the measured wavelength"}, "values": {"static permittivity": 5.44, "static permittivity along c": 4.85, "static permittivity in the basal plane": 5.73, "refractive index along c": 1.44, "refractive index in the basal plane": 1.42}, "details": {"static permittivity": "a mean over directions, with 5.73 along a and 4.85 along c of the calculated P4_2/mnm cell"}, "minus_measured": {"static permittivity": 0.15, "static permittivity along c": 0.02, "static permittivity in the basal plane": 0.23}, "vCPU_hours": 0.017, "longest_run": "Our DFT code, PBEsol DFPT Γ-point phonons, permittivity and Born charges with their ground state (6 atoms, 128 k-points): 15 s on 4 vCPUs (Intel Xeon)"}, {"method": "PBEsol, on the structure from r²SCAN, of the electrons alone, at long wavelengths", "program": "our DFT code", "structure_from": "r²SCAN", "calculation": "the electrons' response", "qualified_as": {"refractive index along c": "not at the measured wavelength", "refractive index in the basal plane": "not at the measured wavelength"}, "values": {"refractive index along c": 1.44, "refractive index in the basal plane": 1.42}, "vCPU_hours": 0.011, "longest_run": "Our DFT code, PBEsol DFPT permittivity and Born charges with their ground state (6 atoms, 128 k-points): 9 s on 4 vCPUs (Intel Xeon)"}, {"method": "revPBE", "program": "our DFT code", "structure_from": "revPBE", "calculation": "the dielectric response", "qualified_as": {"refractive index along c": "of the electrons alone, at long wavelengths; not at the measured wavelength", "refractive index in the basal plane": "of the electrons alone, at long wavelengths; not at the measured wavelength"}, "values": {"static permittivity": 5.89, "static permittivity along c": 5.35, "static permittivity in the basal plane": 6.16, "refractive index along c": 1.42, "refractive index in the basal plane": 1.4}, "details": {"static permittivity": "a mean over directions, with 6.16 along a and 5.35 along c of the calculated P4_2/mnm cell"}, "minus_measured": {"static permittivity": 0.6, "static permittivity along c": 0.52, "static permittivity in the basal plane": 0.66}, "vCPU_hours": 0.017, "longest_run": "Our DFT code, revPBE DFPT Γ-point phonons, permittivity and Born charges with their ground state (6 atoms, 128 k-points): 15 s on 4 vCPUs (Intel Xeon)"}, {"method": "RPBE", "program": "our DFT code", "structure_from": "RPBE", "calculation": "the dielectric response", "qualified_as": {"refractive index along c": "of the electrons alone, at long wavelengths; not at the measured wavelength", "refractive index in the basal plane": "of the electrons alone, at long wavelengths; not at the measured wavelength"}, "values": {"static permittivity": 5.98, "static permittivity along c": 5.43, "static permittivity in the basal plane": 6.25, "refractive index along c": 1.41, "refractive index in the basal plane": 1.4}, "details": {"static permittivity": "a mean over directions, with 6.25 along a and 5.43 along c of the calculated P4_2/mnm cell"}, "minus_measured": {"static permittivity": 0.69, "static permittivity along c": 0.6, "static permittivity in the basal plane": 0.75}, "vCPU_hours": 0.018, "longest_run": "Our DFT code, RPBE DFPT Γ-point phonons, permittivity and Born charges with their ground state (6 atoms, 128 k-points): 16 s on 4 vCPUs (Intel Xeon)"}], "GGAs with dispersion forces": [{"method": "PBE+D3", "program": "our DFT code", "structure_from": "PBE+D3", "calculation": "the dielectric response", "qualified_as": {"refractive index along c": "of the electrons alone, at long wavelengths; not at the measured wavelength", "refractive index in the basal plane": "of the electrons alone, at long wavelengths; not at the measured wavelength"}, "values": {"static permittivity": 5.48, "static permittivity along c": 4.94, "static permittivity in the basal plane": 5.76, "refractive index along c": 1.43, "refractive index in the basal plane": 1.41}, "details": {"static permittivity": "a mean over directions, with 5.76 along a and 4.94 along c of the calculated P4_2/mnm cell"}, "minus_measured": {"static permittivity": 0.19, "static permittivity along c": 0.11, "static permittivity in the basal plane": 0.26}, "vCPU_hours": 0.06, "longest_run": "Our DFT code, PBE+D3 DFPT Γ-point phonons, permittivity and Born charges with their ground state (6 atoms, 128 k-points): 54 s on 4 vCPUs (Intel Xeon)"}, {"method": "revPBE+D3", "program": "our DFT code", "structure_from": "revPBE+D3", "calculation": "the dielectric response", "qualified_as": {"refractive index along c": "of the electrons alone, at long wavelengths; not at the measured wavelength", "refractive index in the basal plane": "of the electrons alone, at long wavelengths; not at the measured wavelength"}, "values": {"static permittivity": 5.53, "static permittivity along c": 5.0, "static permittivity in the basal plane": 5.79, "refractive index along c": 1.42, "refractive index in the basal plane": 1.41}, "details": {"static permittivity": "a mean over directions, with 5.79 along a and 5 along c of the calculated P4_2/mnm cell"}, "minus_measured": {"static permittivity": 0.24, "static permittivity along c": 0.17, "static permittivity in the basal plane": 0.29}, "vCPU_hours": 0.026, "longest_run": "Our DFT code, revPBE+D3 DFPT Γ-point phonons, permittivity and Born charges with their ground state (6 atoms, 128 k-points): 23 s on 4 vCPUs (Intel Xeon)"}], "meta-GGAs": [{"method": "r²SCAN", "program": "our DFT code", "structure_from": "r²SCAN", "calculation": "the dielectric response", "qualified_as": {"refractive index along c": "of the electrons alone, at long wavelengths; not at the measured wavelength", "refractive index in the basal plane": "of the electrons alone, at long wavelengths; not at the measured wavelength"}, "values": {"static permittivity": 5.11, "static permittivity along c": 4.61, "static permittivity in the basal plane": 5.36, "refractive index along c": 1.41, "refractive index in the basal plane": 1.39}, "details": {"static permittivity": "a mean over directions, with 5.36 along a and 4.61 along c of the calculated P4_2/mnm cell"}, "minus_measured": {"static permittivity": -0.18, "static permittivity along c": -0.22, "static permittivity in the basal plane": -0.14}, "vCPU_hours": 0.036, "longest_run": "Our DFT code, r²SCAN DFPT Γ-point phonons, permittivity and Born charges with their ground state (6 atoms, 128 k-points): 32 s on 4 vCPUs (Intel Xeon)"}, {"method": "r²SCAN", "program": "VASP 6.6.1", "structure_from": "r²SCAN", "calculation": "the dielectric response", "qualified_as": {"refractive index along c": "of the electrons alone, at long wavelengths; not at the measured wavelength", "refractive index in the basal plane": "of the electrons alone, at long wavelengths; not at the measured wavelength"}, "notes": ["VASP calculated the response to a field from finite fields, and the vibrations at Γ from displacements in r²SCAN, for the crystal as our DFT code relaxed it."], "values": {"static permittivity": 5.07, "static permittivity along c": 4.59, "static permittivity in the basal plane": 5.31, "refractive index along c": 1.39, "refractive index in the basal plane": 1.38}, "details": {"static permittivity": "a mean over directions, with 5.31 along a and 4.59 along c of the calculated P4_2/mnm cell"}, "minus_measured": {"static permittivity": -0.22, "static permittivity along c": -0.24, "static permittivity in the basal plane": -0.19}}, {"method": "r²SCAN with independent particles and r²SCAN's gap, at 589 nm", "program": "our DFT code", "structure_from": "r²SCAN", "calculation": "an absorption spectrum", "qualified_as": {"refractive index": "a mean over directions"}, "values": {"refractive index": 1.4}, "vCPU_hours": 0.026, "longest_run": "Our DFT code, r²SCAN single point with independent-particle optics (6 atoms, 250 k-points, 20 empty bands): 20 s on 4 vCPUs (Intel Xeon)", "time_is_shared_with": ["r²SCAN with independent particles and r²SCAN's gap, at long wavelengths"]}, {"method": "r²SCAN with independent particles and r²SCAN's gap, at long wavelengths", "program": "our DFT code", "structure_from": "r²SCAN", "calculation": "an absorption spectrum", "qualified_as": {"refractive index": "a mean over directions; not at the measured wavelength"}, "values": {"refractive index": 1.4}, "vCPU_hours": 0.026, "longest_run": "Our DFT code, r²SCAN single point with independent-particle optics (6 atoms, 250 k-points, 20 empty bands): 20 s on 4 vCPUs (Intel Xeon)", "time_is_shared_with": ["r²SCAN with independent particles and r²SCAN's gap, at 589 nm"]}, {"method": "r²SCAN+D3", "program": "our DFT code", "structure_from": "r²SCAN+D3", "calculation": "the dielectric response", "qualified_as": {"refractive index along c": "of the electrons alone, at long wavelengths; not at the measured wavelength", "refractive index in the basal plane": "of the electrons alone, at long wavelengths; not at the measured wavelength"}, "values": {"static permittivity": 5.06, "static permittivity along c": 4.53, "static permittivity in the basal plane": 5.32, "refractive index along c": 1.41, "refractive index in the basal plane": 1.39}, "details": {"static permittivity": "a mean over directions, with 5.32 along a and 4.53 along c of the calculated P4_2/mnm cell"}, "minus_measured": {"static permittivity": -0.23, "static permittivity along c": -0.3, "static permittivity in the basal plane": -0.18}, "vCPU_hours": 0.048, "longest_run": "Our DFT code, r²SCAN+D3 DFPT Γ-point phonons, permittivity and Born charges with their ground state (6 atoms, 128 k-points): 43 s on 4 vCPUs (Intel Xeon)"}, {"method": "r²SCAN+D4", "program": "our DFT code", "structure_from": "r²SCAN+D4", "calculation": "the dielectric response", "values": {"static permittivity": 5.08, "static permittivity along c": 4.56, "static permittivity in the basal plane": 5.33}, "details": {"static permittivity": "a mean over directions, with 5.33 along a and 4.56 along c of the calculated P4_2/mnm cell"}, "minus_measured": {"static permittivity": -0.21, "static permittivity along c": -0.27, "static permittivity in the basal plane": -0.17}, "vCPU_hours": 0.077, "longest_run": "Our DFT code, r²SCAN+D4 finite-difference Γ-point phonons with their ground state (6 atoms, 128 k-points): 47 s on 4 vCPUs (Intel Xeon)", "time_is_shared_with": ["r²SCAN, of the electrons alone, at long wavelengths"]}, {"method": "r²SCAN+rVV10", "program": "our DFT code", "structure_from": "r²SCAN+rVV10", "calculation": "the dielectric response", "values": {"static permittivity": 5.07, "static permittivity along c": 4.54, "static permittivity in the basal plane": 5.33}, "details": {"static permittivity": "a mean over directions, with 5.33 along a and 4.54 along c of the calculated P4_2/mnm cell"}, "minus_measured": {"static permittivity": -0.22, "static permittivity along c": -0.29, "static permittivity in the basal plane": -0.17}, "vCPU_hours": 0.28, "longest_run": "Our DFT code, r²SCAN+rVV10 finite-difference Γ-point phonons with their ground state (6 atoms, 128 k-points): 3.9 min on 4 vCPUs (Intel Xeon)", "time_is_shared_with": ["r²SCAN, of the electrons alone, at long wavelengths"]}, {"method": "r²SCAN, of the electrons alone, at long wavelengths", "program": "our DFT code", "structure_from": "r²SCAN+rVV10", "calculation": "the dielectric response", "qualified_as": {"refractive index along c": "not at the measured wavelength", "refractive index in the basal plane": "not at the measured wavelength"}, "values": {"refractive index along c": 1.41, "refractive index in the basal plane": 1.39}, "vCPU_hours": 0.28, "longest_run": "Our DFT code, r²SCAN+rVV10 finite-difference Γ-point phonons with their ground state (6 atoms, 128 k-points): 3.9 min on 4 vCPUs (Intel Xeon)", "time_is_shared_with": ["r²SCAN+rVV10"]}, {"method": "r²SCAN, of the electrons alone, at long wavelengths", "program": "our DFT code", "structure_from": "r²SCAN+D4", "calculation": "the dielectric response", "qualified_as": {"refractive index along c": "not at the measured wavelength", "refractive index in the basal plane": "not at the measured wavelength"}, "values": {"refractive index along c": 1.41, "refractive index in the basal plane": 1.39}, "vCPU_hours": 0.077, "longest_run": "Our DFT code, r²SCAN+D4 finite-difference Γ-point phonons with their ground state (6 atoms, 128 k-points): 47 s on 4 vCPUs (Intel Xeon)", "time_is_shared_with": ["r²SCAN+D4"]}, {"method": "r²SCAN, on the structure from r²SCAN, of the electrons alone, at long wavelengths", "program": "our DFT code", "structure_from": "r²SCAN", "calculation": "the electrons' response", "qualified_as": {"refractive index along c": "not at the measured wavelength", "refractive index in the basal plane": "not at the measured wavelength"}, "values": {"refractive index along c": 1.41, "refractive index in the basal plane": 1.39}, "vCPU_hours": 0.016, "longest_run": "Our DFT code, r²SCAN DFPT permittivity and Born charges with their ground state (6 atoms, 128 k-points): 12 s on 4 vCPUs (Intel Xeon)"}], "hybrid functionals": [{"method": "B3LYP", "program": "our DFT code", "structure_from": "B3LYP", "calculation": "the dielectric response", "qualified_as": {"refractive index along c": "of the electrons alone, at long wavelengths; not at the measured wavelength", "refractive index in the basal plane": "of the electrons alone, at long wavelengths; not at the measured wavelength"}, "values": {"static permittivity": 5.35, "static permittivity along c": 4.9, "static permittivity in the basal plane": 5.57, "refractive index along c": 1.39, "refractive index in the basal plane": 1.38}, "details": {"static permittivity": "a mean over directions, with 5.57 along a and 4.9 along c of the calculated P4_2/mnm cell"}, "minus_measured": {"static permittivity": 0.06, "static permittivity along c": 0.07, "static permittivity in the basal plane": 0.07}, "vCPU_hours": 0.32, "longest_run": "Our DFT code, B3LYP DFPT Γ-point phonons with their ground state (6 atoms, 128 k-points): 55 s on 16 vCPUs (Intel Xeon)"}, {"method": "HSE06", "program": "our DFT code", "structure_from": "HSE06", "calculation": "the dielectric response", "qualified_as": {"refractive index along c": "of the electrons alone, at long wavelengths; not at the measured wavelength", "refractive index in the basal plane": "of the electrons alone, at long wavelengths; not at the measured wavelength"}, "values": {"static permittivity": 5.3, "static permittivity along c": 4.8, "static permittivity in the basal plane": 5.55, "refractive index along c": 1.39, "refractive index in the basal plane": 1.38}, "details": {"static permittivity": "a mean over directions, with 5.55 along a and 4.8 along c of the calculated P4_2/mnm cell"}, "minus_measured": {"static permittivity": 0.01, "static permittivity along c": -0.03, "static permittivity in the basal plane": 0.05}, "vCPU_hours": 0.33, "longest_run": "Our DFT code, HSE06 DFPT Γ-point phonons with their ground state (6 atoms, 128 k-points): 54 s on 16 vCPUs (Intel Xeon)"}, {"method": "HSE06+D3", "program": "our DFT code", "structure_from": "HSE06+D3", "calculation": "the dielectric response", "qualified_as": {"refractive index along c": "of the electrons alone, at long wavelengths; not at the measured wavelength", "refractive index in the basal plane": "of the electrons alone, at long wavelengths; not at the measured wavelength"}, "values": {"static permittivity": 5.15, "static permittivity along c": 4.62, "static permittivity in the basal plane": 5.41, "refractive index along c": 1.39, "refractive index in the basal plane": 1.38}, "details": {"static permittivity": "a mean over directions, with 5.41 along a and 4.62 along c of the calculated P4_2/mnm cell"}, "minus_measured": {"static permittivity": -0.14, "static permittivity along c": -0.21, "static permittivity in the basal plane": -0.09}, "vCPU_hours": 0.37, "longest_run": "Our DFT code, HSE06+D3 DFPT Γ-point phonons with their ground state (6 atoms, 128 k-points): 62 s on 16 vCPUs (Intel Xeon)"}, {"method": "HSE06, on the structure from r²SCAN, of the electrons alone, at long wavelengths", "program": "our DFT code", "structure_from": "r²SCAN", "calculation": "the electrons' response", "qualified_as": {"refractive index along c": "not at the measured wavelength", "refractive index in the basal plane": "not at the measured wavelength"}, "values": {"refractive index along c": 1.39, "refractive index in the basal plane": 1.38}, "vCPU_hours": 0.1, "longest_run": "Our DFT code, HSE06 DFPT permittivity and Born charges with their ground state (6 atoms, 48 k-points): 19 s on 16 vCPUs (Intel Xeon)"}, {"method": "HSEsol", "program": "our DFT code", "structure_from": "HSEsol", "calculation": "the dielectric response", "qualified_as": {"refractive index along c": "of the electrons alone, at long wavelengths; not at the measured wavelength", "refractive index in the basal plane": "of the electrons alone, at long wavelengths; not at the measured wavelength"}, "values": {"static permittivity": 5.14, "static permittivity along c": 4.6, "static permittivity in the basal plane": 5.41, "refractive index along c": 1.4, "refractive index in the basal plane": 1.39}, "details": {"static permittivity": "a mean over directions, with 5.41 along a and 4.6 along c of the calculated P4_2/mnm cell"}, "minus_measured": {"static permittivity": -0.15, "static permittivity along c": -0.23, "static permittivity in the basal plane": -0.09}, "vCPU_hours": 0.81, "longest_run": "Our DFT code, HSEsol DFPT Γ-point phonons with their ground state (6 atoms, 128 k-points): 2.2 min on 16 vCPUs (Intel Xeon)"}, {"method": "PBE0", "program": "our DFT code", "structure_from": "PBE0", "calculation": "the dielectric response", "qualified_as": {"refractive index along c": "of the electrons alone, at long wavelengths; not at the measured wavelength", "refractive index in the basal plane": "of the electrons alone, at long wavelengths; not at the measured wavelength"}, "values": {"static permittivity": 5.28, "static permittivity along c": 4.78, "static permittivity in the basal plane": 5.53, "refractive index along c": 1.39, "refractive index in the basal plane": 1.38}, "details": {"static permittivity": "a mean over directions, with 5.53 along a and 4.78 along c of the calculated P4_2/mnm cell"}, "minus_measured": {"static permittivity": -0.01, "static permittivity along c": -0.05, "static permittivity in the basal plane": 0.03}, "vCPU_hours": 0.33, "longest_run": "Our DFT code, PBE0 DFPT Γ-point phonons with their ground state (6 atoms, 128 k-points): 50 s on 16 vCPUs (Intel Xeon)"}, {"method": "r²SCAN with independent particles and HSE06's gap, at 589 nm", "program": "our DFT code", "structure_from": "r²SCAN", "calculation": "an absorption spectrum", "qualified_as": {"refractive index": "a mean over directions"}, "values": {"refractive index": 1.38}, "vCPU_hours": 0.09, "longest_run": "Our DFT code, r²SCAN single point with independent-particle optics (6 atoms, 250 k-points, 20 empty bands): 22 s on 4 vCPUs (Intel Xeon)", "time_is_shared_with": ["r²SCAN with independent particles and HSE06's gap, at long wavelengths"]}, {"method": "r²SCAN with independent particles and HSE06's gap, at long wavelengths", "program": "our DFT code", "structure_from": "r²SCAN", "calculation": "an absorption spectrum", "qualified_as": {"refractive index": "a mean over directions; not at the measured wavelength"}, "values": {"refractive index": 1.37}, "vCPU_hours": 0.09, "longest_run": "Our DFT code, r²SCAN single point with independent-particle optics (6 atoms, 250 k-points, 20 empty bands): 22 s on 4 vCPUs (Intel Xeon)", "time_is_shared_with": ["r²SCAN with independent particles and HSE06's gap, at 589 nm"]}, {"method": "r²SCAN0", "program": "our DFT code", "structure_from": "r²SCAN0", "calculation": "the dielectric response", "qualified_as": {"refractive index along c": "of the electrons alone, at long wavelengths; not at the measured wavelength", "refractive index in the basal plane": "of the electrons alone, at long wavelengths; not at the measured wavelength"}, "values": {"static permittivity": 4.96, "static permittivity along c": 4.47, "static permittivity in the basal plane": 5.21, "refractive index along c": 1.38, "refractive index in the basal plane": 1.37}, "details": {"static permittivity": "a mean over directions, with 5.21 along a and 4.47 along c of the calculated P4_2/mnm cell"}, "minus_measured": {"static permittivity": -0.33, "static permittivity along c": -0.36, "static permittivity in the basal plane": -0.29}, "vCPU_hours": 0.53, "longest_run": "Our DFT code, r²SCAN0 DFPT Γ-point phonons with their ground state (6 atoms, 200 k-points): 96 s on 16 vCPUs (Intel Xeon)"}, {"method": "r²SCANh", "program": "our DFT code", "structure_from": "r²SCANh", "calculation": "the dielectric response", "qualified_as": {"refractive index along c": "of the electrons alone, at long wavelengths; not at the measured wavelength", "refractive index in the basal plane": "of the electrons alone, at long wavelengths; not at the measured wavelength"}, "values": {"static permittivity": 5.05, "static permittivity along c": 4.55, "static permittivity in the basal plane": 5.3, "refractive index along c": 1.4, "refractive index in the basal plane": 1.38}, "details": {"static permittivity": "a mean over directions, with 5.3 along a and 4.55 along c of the calculated P4_2/mnm cell"}, "minus_measured": {"static permittivity": -0.24, "static permittivity along c": -0.28, "static permittivity in the basal plane": -0.2}, "vCPU_hours": 0.32, "longest_run": "Our DFT code, r²SCANh DFPT Γ-point phonons with their ground state (6 atoms, 128 k-points): 54 s on 16 vCPUs (Intel Xeon)"}], "GW and the Bethe–Salpeter equation": [{"method": "r²SCAN with independent particles and G₀W₀'s gap, at 589 nm", "program": "our DFT code", "structure_from": "r²SCAN", "calculation": "an absorption spectrum", "qualified_as": {"refractive index": "a mean over directions"}, "notes": ["A shift to G₀W₀'s gap, with no excitons to draw the absorption back down, tends to make the index and its dispersion too low, most where the gap is wide."], "values": {"refractive index": 1.33}, "vCPU_hours": 0.88, "longest_run": "Our DFT code, G₀W₀@r²SCAN quasiparticle energies with their ground state (6 atoms, 12 k-points, 1,206 bands, 400 eV screening cutoff): 7.4 min on 4 vCPUs (Intel Xeon)", "time_is_shared_with": ["r²SCAN with independent particles and G₀W₀'s gap, at long wavelengths"]}, {"method": "r²SCAN with independent particles and G₀W₀'s gap, at long wavelengths", "program": "our DFT code", "structure_from": "r²SCAN", "calculation": "an absorption spectrum", "qualified_as": {"refractive index": "a mean over directions; not at the measured wavelength"}, "notes": ["A shift to G₀W₀'s gap, with no excitons to draw the absorption back down, tends to make the index and its dispersion too low, most where the gap is wide."], "values": {"refractive index": 1.33}, "vCPU_hours": 0.88, "longest_run": "Our DFT code, G₀W₀@r²SCAN quasiparticle energies with their ground state (6 atoms, 12 k-points, 1,206 bands, 400 eV screening cutoff): 7.4 min on 4 vCPUs (Intel Xeon)", "time_is_shared_with": ["r²SCAN with independent particles and G₀W₀'s gap, at 589 nm"]}]}}